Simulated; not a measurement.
{"formula": "Rb", "space_group": "Im-3m", "property": "sound and Debye temperature", "units": {"Debye temperature": "K"}, "notes": ["The starting structure is a measured one from the Crystallography Open Database, with 1 atom in the primitive cell.", "A method without structure_from relaxed the crystal itself. Its time sums all of its runs on this crystal, with any search of magnetic orders. A method with structure_from starts from that ground state, whose runs its time leaves out, and so does one with relaxed_again_from, which then relaxes the crystal by its own method. Runs on elements and free atoms, which many crystals share, are mostly left out too. Machines differ, so like runs' times can differ severalfold. K-points are counted before symmetry."], "measured": [{"quantity": "Debye temperature", "value": 56, "source": "quoted by Chen and Sundman, Acta Materialia, 2001"}], "calculated": {"hybrid functionals": [{"method": "HSE06+D3, from the polycrystal's moduli", "program": "dft", "structure_from": "HSE06+D3", "calculation": "small strains in HSE06", "notes": ["The DFT code strained the relaxed crystal in HSE06+D3. Its stresses are corrected for a coarse k-mesh by runs of r²SCAN+rVV10."], "values": {"Debye temperature": 62.6}, "minus_measured": {"Debye temperature": 6.6}, "vCPU_hours": 0.74, "longest_run": "HSE06+D3 single point for the elastic constants (1 atom, 9×9×9 k-mesh): 56 s on 16 vCPUs (AMD EPYC)", "notes_on_the_results": {"notes": ["With 729 k-points on the coarse mesh in place of 512, the bulk and shear moduli are 3.2 and 1.2 GPa, and single strains' stiffnesses move by up to 9%."]}}]}, "without_a_value": [{"methods": ["small strains in a hybrid, on PBE0"], "why": "It ran, and gave no value of this that we count. Its report says: There are no reliable elastic constants in PBE0. The stiffness against some strain depends too strongly on the k-mesh."}, {"methods": ["small strains in a hybrid, on B3LYP"], "why": "It ran, and gave no value of this that we count. Its report says: No moduli are given, since a strain in the proportions ε₁ = ε₂ = −0.5, ε₃ = 1 costs too little to tell whether the crystal is mechanically stable."}, {"methods": ["small strains in a hybrid, on r²SCANh"], "why": "It ran, and gave no value of this that we count. Its report says: There are no reliable elastic constants in r²SCANh. The stiffness against some strain depends too strongly on the k-mesh."}, {"methods": ["small strains in a hybrid, on r²SCAN0"], "why": "It ran, and gave no value of this that we count. Its report says: There are no reliable elastic constants in r²SCAN0. The stiffness against some strain depends too strongly on the k-mesh."}]}